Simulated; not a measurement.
{"formula": "Tl2O3", "space_group": "Ia-3", "property": "formation and cohesive energy", "units": {"formation energy": "eV per atom", "cohesive energy": "eV per atom"}, "notes": ["A measured enthalpy of formation is usually for about 298 K, and from the elements in their standard states. It includes zero-point motion and the heat that the compound and its elements take up from 0 K, which a calculated formation energy leaves out.", "The measured volume is a single paper's, mostly at room temperature, and other papers' can differ from it by 1 or 2%.", "The starting structure is a measured one from the Crystallography Open Database, with 40 atoms in the primitive cell.", "A method without structure_from relaxed the crystal itself. Its time sums all of its runs on this crystal, with any search of magnetic orders. A method with structure_from starts from that ground state, whose runs its time leaves out, and so does one with relaxed_again_from, which then relaxes the crystal by its own method. Runs on elements and free atoms, which many crystals share, are mostly left out too. Machines differ, so like runs' times can differ severalfold. K-points are counted before symmetry."], "measured": [{"quantity": "enthalpy of formation", "value": -0.809, "conditions": "at room temperature, taken here to be of the form with space group Ia-3", "source": "quoted by Friedrich et al., arXiv:1811.08952, 2018"}, {"quantity": "cohesive energy", "value": 3.11, "conditions": "as an enthalpy, which we made from the first enthalpy of formation above and the elements' measured enthalpies of atomisation at 298 K", "source": "for the elements, Li, A Compendium of Geochemistry, 2000, Table I-2, mostly from the NBS tables of 1982; Cox et al., CODATA Key Values for Thermodynamics, 1989", "remark": "Vibrations, and the free atoms' spin–orbit coupling, usually put such a value below the cohesive energy that is calculated without them, most of all with light or with heavy elements."}], "calculated": {"the local density approximation": [{"method": "LDA", "program": "our DFT code", "notes": ["Its PAW files were made for PBE, and in tests two programs' LDA formation energies typically differed by 0.01 eV per atom, and by 0.02 in oxides."], "values": {"formation energy": -0.944}, "minus_measured": {"formation energy": -0.135}, "volume_above_measured_percent": -1.3, "vCPU_hours": 0.52, "longest_run": "Our DFT code, LDA single point with band energies (40 atoms, 5×5×5 k-mesh, bands at 90 k-points): 29 s on 16 vCPUs (Intel Xeon)"}], "GGAs": [{"method": "BLYP", "program": "our DFT code", "values": {"formation energy": -0.613}, "minus_measured": {"formation energy": 0.196}, "volume_above_measured_percent": 11.4, "vCPU_hours": 0.34, "longest_run": "Our DFT code, BLYP single point with band energies (40 atoms, 5×5×5 k-mesh, bands at 38 k-points): 19 s on 16 vCPUs (AMD EPYC)"}, {"method": "PBE", "program": "VASP 6.6.1", "values": {"formation energy": -0.635}, "minus_measured": {"formation energy": 0.174}, "volume_above_measured_percent": 6.8}, {"method": "PBE", "program": "our DFT code", "values": {"formation energy": -0.639}, "minus_measured": {"formation energy": 0.17}, "volume_above_measured_percent": 6.6, "vCPU_hours": 0.32, "longest_run": "Our DFT code, PBE single point (40 atoms, 3×3×3 k-mesh, spin-polarised): 17 s on 4 vCPUs (AMD EPYC)"}, {"method": "PBEsol", "program": "our DFT code", "values": {"formation energy": -0.732}, "minus_measured": {"formation energy": 0.077}, "volume_above_measured_percent": 1.8, "vCPU_hours": 0.31, "longest_run": "Our DFT code, PBEsol single point with band energies (40 atoms, 5×5×5 k-mesh, bands at 38 k-points): 17 s on 16 vCPUs (Intel Xeon)"}, {"method": "PBEsol", "program": "VASP 6.6.1", "values": {"formation energy": -0.731}, "minus_measured": {"formation energy": 0.078}, "volume_above_measured_percent": 2.0}, {"method": "revPBE", "program": "our DFT code", "values": {"formation energy": -0.499}, "minus_measured": {"formation energy": 0.31}, "volume_above_measured_percent": 9.2, "vCPU_hours": 0.33, "longest_run": "Our DFT code, revPBE single point with band energies (40 atoms, 5×5×5 k-mesh, bands at 38 k-points): 24 s on 16 vCPUs (AMD EPYC)"}, {"method": "RPBE", "program": "our DFT code", "values": {"formation energy": -0.49}, "minus_measured": {"formation energy": 0.319}, "volume_above_measured_percent": 10.2, "vCPU_hours": 0.34, "longest_run": "Our DFT code, RPBE single point with band energies (40 atoms, 5×5×5 k-mesh, bands at 38 k-points): 18 s on 16 vCPUs (Intel Xeon)"}], "GGAs with dispersion forces": [{"method": "BEEF-vdW", "program": "VASP 6.6.1", "values": {"formation energy": -0.629}, "minus_measured": {"formation energy": 0.18}, "volume_above_measured_percent": 8.9}, {"method": "optB86b-vdW", "program": "VASP 6.6.1", "values": {"formation energy": -0.77}, "minus_measured": {"formation energy": 0.039}, "volume_above_measured_percent": 4.2}, {"method": "optB88-vdW", "program": "VASP 6.6.1", "values": {"formation energy": -0.799}, "minus_measured": {"formation energy": 0.01}, "volume_above_measured_percent": 5.6}, {"method": "PBE+D3", "program": "our DFT code", "values": {"formation energy": -0.707}, "minus_measured": {"formation energy": 0.102}, "volume_above_measured_percent": 4.5, "vCPU_hours": 0.31, "longest_run": "Our DFT code, PBE+D3 single point (40 atoms, 3×3×3 k-mesh, spin-polarised): 16 s on 4 vCPUs (AMD EPYC)"}, {"method": "rev-vdW-DF2", "program": "VASP 6.6.1", "values": {"formation energy": -0.754}, "minus_measured": {"formation energy": 0.055}, "volume_above_measured_percent": 4.6}, {"method": "revPBE+D3", "program": "our DFT code", "values": {"formation energy": -0.636}, "minus_measured": {"formation energy": 0.173}, "volume_above_measured_percent": 5.0, "vCPU_hours": 0.34, "longest_run": "Our DFT code, revPBE+D3 single point with band energies (40 atoms, 5×5×5 k-mesh, bands at 38 k-points): 21 s on 16 vCPUs (AMD EPYC)"}, {"method": "rVV10", "program": "VASP 6.6.1", "values": {"formation energy": -0.794}, "minus_measured": {"formation energy": 0.015}, "volume_above_measured_percent": 8.0}, {"method": "vdW-DF-cx", "program": "VASP 6.6.1", "values": {"formation energy": -0.733}, "minus_measured": {"formation energy": 0.076}, "volume_above_measured_percent": 2.9}, {"method": "vdW-DF2", "program": "VASP 6.6.1", "values": {"formation energy": -0.763}, "minus_measured": {"formation energy": 0.046}, "volume_above_measured_percent": 14.3}, {"method": "vdW-DF3-opt2", "program": "VASP 6.6.1", "values": {"formation energy": -0.786}, "minus_measured": {"formation energy": 0.023}, "volume_above_measured_percent": 4.1}], "meta-GGAs": [{"method": "LAK", "program": "VASP 6.6.1", "values": {"formation energy": -0.751}, "minus_measured": {"formation energy": 0.058}, "volume_above_measured_percent": 6.1}, {"method": "MS2", "program": "VASP 6.6.1", "values": {"formation energy": -0.679}, "minus_measured": {"formation energy": 0.13}, "volume_above_measured_percent": 2.2}, {"method": "revTPSS", "program": "VASP 6.6.1", "notes": ["In our tests this functional took one or more elements, which it isn't run on, to energies that seem too low by over 0.1 eV per atom. A compound could do the same."], "values": {"formation energy": -0.683}, "minus_measured": {"formation energy": 0.126}, "volume_above_measured_percent": 3.6}, {"method": "r²SCAN", "program": "our DFT code", "values": {"formation energy": -0.783, "cohesive energy": 3.32}, "minus_measured": {"formation energy": 0.026, "cohesive energy": 0.21}, "volume_above_measured_percent": 1.9, "vCPU_hours": 0.83, "H100_GPU_hours": 0.00089, "longest_run": "Our DFT code, r²SCAN single point (40 atoms, 32 k-points, spin-polarised, light settings): 71 s on 4 vCPUs (AMD EPYC 7R43)"}, {"method": "r²SCAN", "program": "VASP 6.6.1", "values": {"formation energy": -0.779, "cohesive energy": 3.29}, "minus_measured": {"formation energy": 0.03, "cohesive energy": 0.18}, "volume_above_measured_percent": 2.2}, {"method": "r²SCAN", "program": "ABINIT 10.8.3", "notes": ["With this program's PAW files, the formation energies of some oxides, nitrides and fluorides lay 0.04 to 0.07 eV per atom from another program's in tests."], "values": {"formation energy": -0.761}, "minus_measured": {"formation energy": 0.048}, "volume_above_measured_percent": 2.5}, {"method": "r²SCAN+D3", "program": "our DFT code", "values": {"formation energy": -0.818}, "minus_measured": {"formation energy": -0.009}, "volume_above_measured_percent": 1.1, "vCPU_hours": 0.6, "longest_run": "Our DFT code, r²SCAN+D3 single point with band energies (40 atoms, 5×5×5 k-mesh, bands at 90 k-points): 26 s on 16 vCPUs (AMD EPYC)"}, {"method": "r²SCAN+D4", "program": "our DFT code", "values": {"formation energy": -0.832}, "minus_measured": {"formation energy": -0.023}, "volume_above_measured_percent": 1.2, "vCPU_hours": 0.67, "longest_run": "Our DFT code, r²SCAN+D4 single point with band energies (40 atoms, 5×5×5 k-mesh, bands at 90 k-points): 37 s on 16 vCPUs (AMD EPYC)"}, {"method": "r²SCAN+rVV10", "program": "our DFT code", "values": {"formation energy": -0.844, "cohesive energy": 3.49}, "minus_measured": {"formation energy": -0.035, "cohesive energy": 0.38}, "volume_above_measured_percent": 0.8, "vCPU_hours": 0.8, "longest_run": "Our DFT code, r²SCAN+rVV10 single point with band energies (40 atoms, 5×5×5 k-mesh, bands at 90 k-points): 46 s on 16 vCPUs (Intel Xeon)"}, {"method": "SCAN", "program": "VASP 6.6.1", "values": {"formation energy": -0.677}, "minus_measured": {"formation energy": 0.132}, "volume_above_measured_percent": 1.9}, {"method": "r²SCAN+rVV10, corrected for spin–orbit coupling", "program": "our DFT code", "structure_from": "r²SCAN+rVV10", "spin_orbit_shift_from": {"formation energy": "r²SCAN+rVV10+SOC in our DFT code"}, "values": {"formation energy": -0.805}, "minus_measured": {"formation energy": 0.004}, "vCPU_hours": 1.2, "longest_run": "Our DFT code, r²SCAN+rVV10+SOC single point with density of states (40 atoms, 32 k-points, 256-point k-mesh for the density of states): 3.9 min on 16 vCPUs (AMD EPYC)"}, {"method": "r²SCAN, corrected for spin–orbit coupling", "program": "our DFT code", "structure_from": "r²SCAN", "spin_orbit_shift_from": {"formation energy": "r²SCAN+SOC in our DFT code"}, "values": {"formation energy": -0.744}, "minus_measured": {"formation energy": 0.065}, "vCPU_hours": 1.2, "longest_run": "Our DFT code, r²SCAN+SOC single point with density of states (40 atoms, 32 k-points, 256-point k-mesh for the density of states): 4.1 min on 16 vCPUs (AMD EPYC)"}], "hybrid functionals": [{"method": "B3LYP", "program": "our DFT code", "values": {"formation energy": -0.613}, "minus_measured": {"formation energy": 0.196}, "volume_above_measured_percent": 4.3, "vCPU_hours": 2.2, "H100_GPU_hours": 0.00089, "longest_run": "Our DFT code, B3LYP relaxation (40 atoms, 3×3×3 k-mesh, 5 steps): 83 s on 32 vCPUs (AMD EPYC)"}, {"method": "HSE06", "program": "our DFT code", "values": {"formation energy": -0.585}, "minus_measured": {"formation energy": 0.224}, "volume_above_measured_percent": 0.2, "vCPU_hours": 3.0, "H100_GPU_hours": 0.00089, "longest_run": "Our DFT code, r²SCAN single point (40 atoms, 32 k-points, spin-polarised, light settings): 71 s on 4 vCPUs (AMD EPYC 7R43)"}, {"method": "HSE06", "program": "VASP 6.6.1", "values": {"formation energy": -0.582}, "minus_measured": {"formation energy": 0.227}, "volume_above_measured_percent": 0.5}, {"method": "HSE06+D3", "program": "our DFT code", "values": {"formation energy": -0.656}, "minus_measured": {"formation energy": 0.153}, "volume_above_measured_percent": -2.0, "vCPU_hours": 2.5, "longest_run": "Our DFT code, HSE06+D3 relaxation (40 atoms, 3×3×3 k-mesh, 5 steps): 1.9 min on 32 vCPUs (AMD EPYC)"}, {"method": "HSEsol", "program": "our DFT code", "values": {"formation energy": -0.671}, "minus_measured": {"formation energy": 0.138}, "volume_above_measured_percent": -2.5, "vCPU_hours": 6.7, "H100_GPU_hours": 0.00089, "longest_run": "Our DFT code, HSEsol relaxation (40 atoms, 3×3×3 k-mesh, 6 steps): 7.7 min on 32 vCPUs (AMD EPYC)"}, {"method": "PBE0", "program": "our DFT code", "values": {"formation energy": -0.609}, "minus_measured": {"formation energy": 0.2}, "volume_above_measured_percent": 0.1, "vCPU_hours": 2.9, "H100_GPU_hours": 0.00089, "longest_run": "Our DFT code, PBE0 relaxation (40 atoms, 3×3×3 k-mesh, 5 steps): 2.2 min on 32 vCPUs (AMD EPYC)"}, {"method": "r²SCAN0", "program": "our DFT code", "values": {"formation energy": -0.71}, "minus_measured": {"formation energy": 0.099}, "volume_above_measured_percent": -1.9, "vCPU_hours": 2.2, "H100_GPU_hours": 0.00089, "longest_run": "Our DFT code, r²SCAN0 relaxation (40 atoms, 3×3×3 k-mesh, 6 steps): 1.8 min on 32 vCPUs (AMD EPYC)"}, {"method": "r²SCANh", "program": "our DFT code", "values": {"formation energy": -0.748}, "minus_measured": {"formation energy": 0.061}, "volume_above_measured_percent": 0.3, "vCPU_hours": 4.1, "H100_GPU_hours": 0.00089, "longest_run": "Our DFT code, r²SCANh relaxation (40 atoms, 3×3×3 k-mesh, 6 steps): 3.8 min on 32 vCPUs (AMD EPYC)"}, {"method": "HSE06, corrected for spin–orbit coupling", "program": "our DFT code", "structure_from": "HSE06", "spin_orbit_shift_from": {"formation energy": "r²SCAN+SOC in our DFT code"}, "values": {"formation energy": -0.547}, "minus_measured": {"formation energy": 0.262}, "vCPU_hours": 8.9, "H100_GPU_hours": 0.00091, "longest_run": "Our DFT code, HSE06+SOC single point with band energies (40 atoms, 3×3×3 k-mesh, bands at 2 k-points): 9.4 min on 16 vCPUs (AMD EPYC)"}]}, "without_a_value": [{"methods": ["AM05 in VASP"], "why": "It ran, and gave no value of this that we count. Its report says: Elemental O couldn't be calculated in AM05, so there is no formation energy."}, {"methods": ["r²SCAN-L in VASP"], "why": "Our set-up doesn't run it."}, {"methods": ["OFR2 in VASP"], "why": "Our set-up doesn't run it."}]}